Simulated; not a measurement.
{"formula": "CdSiO3", "space_group": "P2_1/c", "property": "cell", "units": {"volume": "Å³ per atom", "a": "Å", "b": "Å", "c": "Å", "β": "degrees"}, "notes": ["The measured volume is a single paper's, mostly at room temperature, and other papers' can differ from it by 1 or 2%.", "A calculated cell leaves out zero-point and thermal expansion, unless its method names them.", "The starting structure is a measured one from the Crystallography Open Database, with 60 atoms in the primitive cell.", "The measured cell has been carried to the calculated one's setting, which needn't be its paper's.", "A method without structure_from relaxed the crystal itself. Its time sums all of its runs on this crystal, with any search of magnetic orders. A method with structure_from starts from that ground state, whose runs its time leaves out, and so does one with relaxed_again_from, which then relaxes the crystal by its own method. Runs on elements and free atoms, which many crystals share, are mostly left out too. Machines differ, so like runs' times can differ severalfold. K-points are counted before symmetry."], "measured": [{"quantity": "volume", "value": 12.62, "conditions": "at an unlisted temperature", "source": "Weil, Acta Crystallographica E, 2005; COD 2206022"}, {"quantity": "a", "value": 6.946, "conditions": "at an unlisted temperature", "source": "Weil, Acta Crystallographica E, 2005; COD 2206022"}, {"quantity": "b", "value": 7.256, "conditions": "at an unlisted temperature", "source": "Weil, Acta Crystallographica E, 2005; COD 2206022"}, {"quantity": "c", "value": 15.07, "conditions": "at an unlisted temperature", "source": "Weil, Acta Crystallographica E, 2005; COD 2206022"}, {"quantity": "β", "value": 94.79, "conditions": "at an unlisted temperature", "source": "Weil, Acta Crystallographica E, 2005; COD 2206022"}], "calculated": {"learned potentials": [{"method": "MACE-MPA-0 (a learned potential that was trained on PBE), at its own relaxed structure and not DFT's", "program": "UPET 0.3.1; MACE 0.3.16; ASE 3.30", "calculation": "a look by learned potentials", "values": {"volume": 13.28}, "minus_measured": {"volume": 0.66}, "vCPU_hours": 0.99, "longest_run": "The learned potentials MACE-MPA-0, PET-MAD, PET-OMat and PET-OMATPES, relaxation in each (84 atoms): 2.1 min on 4 vCPUs (Intel Xeon)", "time_is_shared_with": ["PET-MAD", "PET-OMATPES", "PET-OMat"]}, {"method": "PET-MAD (a learned potential that was trained on r²SCAN), at its own relaxed structure and not DFT's", "program": "UPET 0.3.1; MACE 0.3.16; ASE 3.30", "calculation": "a look by learned potentials", "values": {"volume": 12.74}, "minus_measured": {"volume": 0.12}, "vCPU_hours": 0.99, "longest_run": "The learned potentials MACE-MPA-0, PET-MAD, PET-OMat and PET-OMATPES, relaxation in each (84 atoms): 2.1 min on 4 vCPUs (Intel Xeon)", "time_is_shared_with": ["PET-OMATPES", "PET-OMat", "MACE-MPA-0"]}, {"method": "PET-OMat (a learned potential that was trained on PBE), at its own relaxed structure and not DFT's", "program": "UPET 0.3.1; MACE 0.3.16; ASE 3.30", "calculation": "a look by learned potentials", "values": {"volume": 13.29}, "minus_measured": {"volume": 0.67}, "vCPU_hours": 0.99, "longest_run": "The learned potentials MACE-MPA-0, PET-MAD, PET-OMat and PET-OMATPES, relaxation in each (84 atoms): 2.1 min on 4 vCPUs (Intel Xeon)", "time_is_shared_with": ["PET-MAD", "PET-OMATPES", "MACE-MPA-0"]}, {"method": "PET-OMATPES (a learned potential that was trained on r²SCAN), at its own relaxed structure and not DFT's", "program": "UPET 0.3.1; MACE 0.3.16; ASE 3.30", "calculation": "a look by learned potentials", "values": {"volume": 12.78}, "minus_measured": {"volume": 0.16}, "vCPU_hours": 0.99, "longest_run": "The learned potentials MACE-MPA-0, PET-MAD, PET-OMat and PET-OMATPES, relaxation in each (84 atoms): 2.1 min on 4 vCPUs (Intel Xeon)", "time_is_shared_with": ["PET-MAD", "PET-OMat", "MACE-MPA-0"]}], "the local density approximation": [{"method": "LDA", "program": "our DFT code", "values": {"volume": 12.25, "a": 6.887, "b": 7.209, "c": 14.854, "β": 94.79}, "minus_measured": {"volume": -0.37, "a": -0.059, "b": -0.047, "c": -0.216, "β": 0.0}, "volume_above_measured_percent": -2.9, "vCPU_hours": 0.53, "longest_run": "Our DFT code, LDA single point with band energies (60 atoms, 18 k-points, bands at 60 k-points): 35 s on 16 vCPUs (AMD EPYC)"}], "GGAs": [{"method": "AM05", "program": "VASP 6.6.1", "values": {"volume": 12.82, "a": 7.001, "b": 7.295, "c": 15.125, "β": 95.23}, "minus_measured": {"volume": 0.2, "a": 0.055, "b": 0.039, "c": 0.055, "β": 0.44}, "volume_above_measured_percent": 1.6}, {"method": "BLYP", "program": "our DFT code", "values": {"volume": 13.64, "a": 7.119, "b": 7.429, "c": 15.543, "β": 95.18}, "minus_measured": {"volume": 1.02, "a": 0.173, "b": 0.173, "c": 0.473, "β": 0.39}, "volume_above_measured_percent": 8.2, "vCPU_hours": 0.44, "longest_run": "Our DFT code, BLYP single point with band energies (60 atoms, 12 k-points, bands at 27 k-points): 20 s on 16 vCPUs (AMD EPYC)"}, {"method": "PBE", "program": "VASP 6.6.1", "values": {"volume": 13.23, "a": 7.071, "b": 7.359, "c": 15.314, "β": 95.23}, "minus_measured": {"volume": 0.61, "a": 0.125, "b": 0.103, "c": 0.244, "β": 0.44}, "volume_above_measured_percent": 4.9}, {"method": "PBE", "program": "our DFT code", "values": {"volume": 13.23, "a": 7.071, "b": 7.36, "c": 15.32, "β": 95.23}, "minus_measured": {"volume": 0.61, "a": 0.125, "b": 0.104, "c": 0.25, "β": 0.44}, "volume_above_measured_percent": 4.9, "vCPU_hours": 0.49, "longest_run": "Our DFT code, PBE single point with band energies (60 atoms, 18 k-points, bands at 60 k-points): 29 s on 16 vCPUs (AMD EPYC)"}, {"method": "PBEsol", "program": "our DFT code", "values": {"volume": 12.7, "a": 6.975, "b": 7.282, "c": 15.059, "β": 95.02}, "minus_measured": {"volume": 0.08, "a": 0.029, "b": 0.026, "c": -0.011, "β": 0.23}, "volume_above_measured_percent": 0.7, "vCPU_hours": 0.56, "longest_run": "Our DFT code, PBEsol single point with band energies (60 atoms, 18 k-points, bands at 60 k-points): 33 s on 16 vCPUs (AMD EPYC)"}, {"method": "PBEsol", "program": "VASP 6.6.1", "values": {"volume": 12.71, "a": 6.977, "b": 7.284, "c": 15.061, "β": 95.02}, "minus_measured": {"volume": 0.09, "a": 0.031, "b": 0.028, "c": -0.009, "β": 0.23}, "volume_above_measured_percent": 0.7}, {"method": "revPBE", "program": "our DFT code", "values": {"volume": 13.65, "a": 7.107, "b": 7.439, "c": 15.56, "β": 95.39}, "minus_measured": {"volume": 1.03, "a": 0.161, "b": 0.183, "c": 0.49, "β": 0.6}, "volume_above_measured_percent": 8.2, "vCPU_hours": 0.45, "longest_run": "Our DFT code, revPBE single point with band energies (60 atoms, 12 k-points, bands at 5 k-points): 23 s on 16 vCPUs (Intel Xeon)"}, {"method": "RPBE", "program": "our DFT code", "values": {"volume": 13.8, "a": 7.122, "b": 7.464, "c": 15.643, "β": 95.44}, "minus_measured": {"volume": 1.18, "a": 0.176, "b": 0.208, "c": 0.573, "β": 0.65}, "volume_above_measured_percent": 9.4, "vCPU_hours": 0.46, "longest_run": "Our DFT code, RPBE single point with band energies (60 atoms, 12 k-points, bands at 26 k-points): 40 s on 16 vCPUs (Intel Xeon)"}], "GGAs with dispersion forces": [{"method": "BEEF-vdW", "program": "VASP 6.6.1", "values": {"volume": 13.34, "a": 7.09, "b": 7.368, "c": 15.376, "β": 95.07}, "minus_measured": {"volume": 0.72, "a": 0.144, "b": 0.112, "c": 0.306, "β": 0.28}, "volume_above_measured_percent": 5.7}, {"method": "optB86b-vdW", "program": "VASP 6.6.1", "values": {"volume": 12.86, "a": 6.995, "b": 7.315, "c": 15.125, "β": 94.72}, "minus_measured": {"volume": 0.24, "a": 0.049, "b": 0.059, "c": 0.055, "β": -0.07}, "volume_above_measured_percent": 1.9}, {"method": "optB88-vdW", "program": "VASP 6.6.1", "values": {"volume": 12.95, "a": 7.011, "b": 7.329, "c": 15.176, "β": 94.69}, "minus_measured": {"volume": 0.33, "a": 0.065, "b": 0.073, "c": 0.106, "β": -0.1}, "volume_above_measured_percent": 2.7}, {"method": "PBE+D3", "program": "our DFT code", "values": {"volume": 12.9, "a": 7.003, "b": 7.32, "c": 15.157, "β": 94.87}, "minus_measured": {"volume": 0.28, "a": 0.057, "b": 0.064, "c": 0.087, "β": 0.08}, "volume_above_measured_percent": 2.3, "vCPU_hours": 0.47, "longest_run": "Our DFT code, PBE+D3 single point with band energies (60 atoms, 18 k-points, bands at 60 k-points): 35 s on 16 vCPUs (AMD EPYC)"}, {"method": "rev-vdW-DF2", "program": "VASP 6.6.1", "values": {"volume": 12.89, "a": 7.002, "b": 7.319, "c": 15.147, "β": 94.75}, "minus_measured": {"volume": 0.27, "a": 0.056, "b": 0.063, "c": 0.077, "β": -0.04}, "volume_above_measured_percent": 2.2}, {"method": "revPBE+D3", "program": "our DFT code", "values": {"volume": 12.92, "a": 6.998, "b": 7.332, "c": 15.153, "β": 94.68}, "minus_measured": {"volume": 0.3, "a": 0.052, "b": 0.076, "c": 0.083, "β": -0.11}, "volume_above_measured_percent": 2.4, "vCPU_hours": 0.53, "longest_run": "Our DFT code, revPBE+D3 single point with band energies (60 atoms, 18 k-points, bands at 60 k-points): 34 s on 16 vCPUs (AMD EPYC)"}, {"method": "rVV10", "program": "VASP 6.6.1", "values": {"volume": 13.15, "a": 7.044, "b": 7.364, "c": 15.258, "β": 94.63}, "minus_measured": {"volume": 0.53, "a": 0.098, "b": 0.108, "c": 0.188, "β": -0.16}, "volume_above_measured_percent": 4.2}, {"method": "vdW-DF-cx", "program": "VASP 6.6.1", "values": {"volume": 12.75, "a": 6.98, "b": 7.299, "c": 15.073, "β": 94.74}, "minus_measured": {"volume": 0.13, "a": 0.034, "b": 0.043, "c": 0.003, "β": -0.05}, "volume_above_measured_percent": 1.1}, {"method": "vdW-DF2", "program": "VASP 6.6.1", "values": {"volume": 13.67, "a": 7.131, "b": 7.438, "c": 15.51, "β": 94.7}, "minus_measured": {"volume": 1.05, "a": 0.185, "b": 0.182, "c": 0.44, "β": -0.09}, "volume_above_measured_percent": 8.3}, {"method": "vdW-DF3-opt2", "program": "VASP 6.6.1", "values": {"volume": 12.82, "a": 6.989, "b": 7.309, "c": 15.114, "β": 94.71}, "minus_measured": {"volume": 0.2, "a": 0.043, "b": 0.053, "c": 0.044, "β": -0.08}, "volume_above_measured_percent": 1.7}], "meta-GGAs": [{"method": "LAK", "program": "VASP 6.6.1", "values": {"volume": 12.99, "a": 7.022, "b": 7.313, "c": 15.226, "β": 94.84}, "minus_measured": {"volume": 0.37, "a": 0.076, "b": 0.057, "c": 0.156, "β": 0.05}, "volume_above_measured_percent": 2.9}, {"method": "MS2", "program": "VASP 6.6.1", "values": {"volume": 12.7, "a": 6.981, "b": 7.274, "c": 15.061, "β": 94.96}, "minus_measured": {"volume": 0.08, "a": 0.035, "b": 0.018, "c": -0.009, "β": 0.17}, "volume_above_measured_percent": 0.7}, {"method": "revTPSS", "program": "VASP 6.6.1", "values": {"volume": 12.9, "a": 7.026, "b": 7.311, "c": 15.123, "β": 95.1}, "minus_measured": {"volume": 0.28, "a": 0.08, "b": 0.055, "c": 0.053, "β": 0.31}, "volume_above_measured_percent": 2.2}, {"method": "r²SCAN", "program": "our DFT code", "values": {"volume": 12.72, "a": 6.977, "b": 7.279, "c": 15.084, "β": 94.83}, "minus_measured": {"volume": 0.1, "a": 0.031, "b": 0.023, "c": 0.014, "β": 0.04}, "volume_above_measured_percent": 0.9, "vCPU_hours": 0.77, "longest_run": "Our DFT code, r²SCAN single point (60 atoms, 18 k-points, spin-polarised): 86 s on 4 vCPUs (Intel Xeon Platinum 8488C)"}, {"method": "r²SCAN", "program": "VASP 6.6.1", "values": {"volume": 12.72, "a": 6.978, "b": 7.278, "c": 15.083, "β": 94.84}, "minus_measured": {"volume": 0.1, "a": 0.032, "b": 0.022, "c": 0.013, "β": 0.05}, "volume_above_measured_percent": 0.8}, {"method": "r²SCAN", "program": "ABINIT 10.8.3", "values": {"volume": 12.68, "a": 6.973, "b": 7.266, "c": 15.072, "β": 94.83}, "minus_measured": {"volume": 0.06, "a": 0.027, "b": 0.01, "c": 0.002, "β": 0.04}, "volume_above_measured_percent": 0.5}, {"method": "r²SCAN+D3", "program": "our DFT code", "values": {"volume": 12.59, "a": 6.95, "b": 7.262, "c": 15.018, "β": 94.69}, "minus_measured": {"volume": -0.03, "a": 0.004, "b": 0.006, "c": -0.052, "β": -0.1}, "volume_above_measured_percent": -0.2, "vCPU_hours": 0.81, "longest_run": "Our DFT code, r²SCAN+D3 single point with band energies (60 atoms, 18 k-points, bands at 11 k-points): 43 s on 16 vCPUs (Intel Xeon)"}, {"method": "r²SCAN+D4", "program": "our DFT code", "values": {"volume": 12.61, "a": 6.953, "b": 7.265, "c": 15.028, "β": 94.71}, "minus_measured": {"volume": -0.01, "a": 0.007, "b": 0.009, "c": -0.042, "β": -0.08}, "volume_above_measured_percent": 0.0, "vCPU_hours": 0.71, "longest_run": "Our DFT code, r²SCAN+D4 single point with band energies (60 atoms, 18 k-points, bands at 11 k-points): 42 s on 16 vCPUs (Intel Xeon)"}, {"method": "r²SCAN+rVV10", "program": "our DFT code", "values": {"volume": 12.58, "a": 6.948, "b": 7.264, "c": 15.008, "β": 94.63}, "minus_measured": {"volume": -0.04, "a": 0.002, "b": 0.008, "c": -0.062, "β": -0.16}, "volume_above_measured_percent": -0.3, "vCPU_hours": 0.61, "longest_run": "Our DFT code, r²SCAN+rVV10 single point with band energies (60 atoms, 18 k-points, bands at 60 k-points): 41 s on 16 vCPUs (AMD EPYC)"}, {"method": "SCAN", "program": "VASP 6.6.1", "values": {"volume": 12.65, "a": 6.963, "b": 7.266, "c": 15.05, "β": 94.86}, "minus_measured": {"volume": 0.03, "a": 0.017, "b": 0.01, "c": -0.02, "β": 0.07}, "volume_above_measured_percent": 0.2}], "hybrid functionals": [{"method": "B3LYP", "program": "our DFT code", "values": {"volume": 13.15, "a": 7.036, "b": 7.342, "c": 15.332, "β": 95.06}, "minus_measured": {"volume": 0.53, "a": 0.09, "b": 0.086, "c": 0.262, "β": 0.27}, "volume_above_measured_percent": 4.2, "vCPU_hours": 2.8, "longest_run": "Our DFT code, B3LYP relaxation (60 atoms, 9 k-points, 8 steps): 2.4 min on 32 vCPUs (Intel Xeon)"}, {"method": "HSE06", "program": "our DFT code", "values": {"volume": 12.82, "a": 6.989, "b": 7.288, "c": 15.159, "β": 95.1}, "minus_measured": {"volume": 0.2, "a": 0.043, "b": 0.032, "c": 0.089, "β": 0.31}, "volume_above_measured_percent": 1.6, "vCPU_hours": 2.5, "longest_run": "Our DFT code, HSE06 relaxation (60 atoms, 9 k-points, 6 steps): 2.7 min on 32 vCPUs (Intel Xeon)"}, {"method": "HSE06", "program": "VASP 6.6.1", "values": {"volume": 12.8, "a": 6.986, "b": 7.283, "c": 15.154, "β": 95.12}, "minus_measured": {"volume": 0.18, "a": 0.04, "b": 0.027, "c": 0.084, "β": 0.33}, "volume_above_measured_percent": 1.5}, {"method": "HSE06+D3", "program": "our DFT code", "values": {"volume": 12.5, "a": 6.925, "b": 7.246, "c": 14.996, "β": 94.82}, "minus_measured": {"volume": -0.12, "a": -0.021, "b": -0.01, "c": -0.074, "β": 0.03}, "volume_above_measured_percent": -0.9, "vCPU_hours": 2.5, "longest_run": "Our DFT code, HSE06+D3 relaxation (60 atoms, 9 k-points, 6 steps): 2.4 min on 32 vCPUs (Intel Xeon)"}, {"method": "HSEsol", "program": "our DFT code", "values": {"volume": 12.45, "a": 6.926, "b": 7.229, "c": 14.973, "β": 94.95}, "minus_measured": {"volume": -0.17, "a": -0.02, "b": -0.027, "c": -0.097, "β": 0.16}, "volume_above_measured_percent": -1.3, "vCPU_hours": 9.8, "longest_run": "Our DFT code, HSEsol relaxation (60 atoms, 9 k-points, 7 steps): 14 min on 32 vCPUs (AMD EPYC)"}, {"method": "PBE0", "program": "our DFT code", "values": {"volume": 12.8, "a": 6.987, "b": 7.284, "c": 15.148, "β": 95.08}, "minus_measured": {"volume": 0.18, "a": 0.041, "b": 0.028, "c": 0.078, "β": 0.29}, "volume_above_measured_percent": 1.4, "vCPU_hours": 2.9, "longest_run": "Our DFT code, PBE0 relaxation (60 atoms, 9 k-points, 6 steps): 3.0 min on 32 vCPUs (Intel Xeon)"}, {"method": "r²SCAN0", "program": "our DFT code", "values": {"volume": 12.52, "a": 6.939, "b": 7.239, "c": 15.014, "β": 94.85}, "minus_measured": {"volume": -0.1, "a": -0.007, "b": -0.017, "c": -0.056, "β": 0.06}, "volume_above_measured_percent": -0.7, "vCPU_hours": 1.8, "longest_run": "Our DFT code, r²SCAN single point (60 atoms, 18 k-points, spin-polarised): 86 s on 4 vCPUs (Intel Xeon Platinum 8488C)"}, {"method": "r²SCANh", "program": "our DFT code", "values": {"volume": 12.64, "a": 6.961, "b": 7.262, "c": 15.055, "β": 94.86}, "minus_measured": {"volume": 0.02, "a": 0.015, "b": 0.006, "c": -0.015, "β": 0.07}, "volume_above_measured_percent": 0.2, "vCPU_hours": 1.9, "longest_run": "Our DFT code, r²SCAN single point (60 atoms, 18 k-points, spin-polarised): 86 s on 4 vCPUs (Intel Xeon Platinum 8488C)"}]}, "without_a_value": [{"methods": ["r²SCAN-L in VASP"], "why": "Our set-up doesn't run it."}, {"methods": ["OFR2 in VASP"], "why": "Our set-up doesn't run it."}]}